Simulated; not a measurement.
{"formula": "KNiF3", "space_group": "Pm-3m", "property": "magnetic order and moments", "units": {}, "notes": ["A real order can be non-collinear, or repeat over a longer distance than any of the few arrangements that are calculated.", "A calculated order is given here only by its sort, so an antiferromagnetic one may have another pattern than the measured one.", "The starting structure is a measured one from the Crystallography Open Database, with 5 atoms in the primitive cell.", "The ground states with a U are in r²SCAN+U (U = 2.4 eV on Ni) and PBE+U (U = 6.2 eV on Ni).", "Each ground state has the lowest of a few collinear magnetic orders, which needn't be the real crystal's.", "A method without structure_from relaxed the crystal itself. Its time sums all of its runs on this crystal, with any search of magnetic orders. A method with structure_from starts from that ground state, whose runs its time leaves out, and so does one with relaxed_again_from, which then relaxes the crystal by its own method. Runs on elements and free atoms, which many crystals share, are mostly left out too. Machines differ, so like runs' times can differ severalfold. K-points are counted before symmetry."], "measured": [{"quantity": "magnetic order", "value": "antiferromagnetic", "conditions": "in a G-type pattern", "source": "quoted by Kholid et al., Nature Communications, 2023"}], "calculated": {"the local density approximation": [{"method": "LDA, among collinear orders", "program": "our DFT code", "values": {"magnetic order": "antiferromagnetic"}, "vCPU_hours": 0.14, "longest_run": "Our DFT code, LDA relaxation (5 atoms, 1,458 k-points, spin-polarised, 5 steps): 13 s on 4 vCPUs (Intel Xeon)"}], "GGAs": [{"method": "AM05, among collinear orders", "program": "VASP 6.6.1", "values": {"magnetic order": "antiferromagnetic"}}, {"method": "BLYP, among collinear orders", "program": "our DFT code", "values": {"magnetic order": "antiferromagnetic"}, "vCPU_hours": 0.073, "longest_run": "Our DFT code, BLYP single point (5 atoms, 9×9×9 k-mesh, spin-polarised): 7 s on 4 vCPUs (Intel Xeon)"}, {"method": "PBE, among collinear orders", "program": "our DFT code", "values": {"magnetic order": "antiferromagnetic"}, "vCPU_hours": 0.07, "longest_run": "Our DFT code, PBE single point (10 atoms, 128 k-points, spin-polarised, light settings): 7 s on 4 vCPUs (Intel Xeon)"}, {"method": "PBEsol, among collinear orders", "program": "our DFT code", "values": {"magnetic order": "antiferromagnetic"}, "vCPU_hours": 0.082, "longest_run": "Our DFT code, PBEsol single point (10 atoms, 128 k-points, spin-polarised, light settings): 8 s on 4 vCPUs (Intel Xeon)"}, {"method": "revPBE, among collinear orders", "program": "our DFT code", "values": {"magnetic order": "antiferromagnetic"}, "vCPU_hours": 0.086, "longest_run": "Our DFT code, revPBE single point (10 atoms, 128 k-points, spin-polarised, light settings): 10 s on 4 vCPUs (Intel Xeon)"}, {"method": "RPBE, among collinear orders", "program": "our DFT code", "values": {"magnetic order": "antiferromagnetic"}, "vCPU_hours": 0.081, "longest_run": "Our DFT code, RPBE single point with band energies (10 atoms, 7×7×7 k-mesh, bands at 33 k-points, spin-polarised): 8 s on 4 vCPUs (AMD EPYC)"}], "GGAs with dispersion forces": [{"method": "BEEF-vdW, among collinear orders", "program": "VASP 6.6.1", "values": {"magnetic order": "antiferromagnetic"}}, {"method": "optB86b-vdW, among collinear orders", "program": "VASP 6.6.1", "values": {"magnetic order": "antiferromagnetic"}}, {"method": "optB88-vdW, among collinear orders", "program": "VASP 6.6.1", "values": {"magnetic order": "antiferromagnetic"}}, {"method": "PBE+D3, among collinear orders", "program": "our DFT code", "values": {"magnetic order": "antiferromagnetic"}, "vCPU_hours": 0.081, "longest_run": "Our DFT code, PBE+D3 single point with band energies (10 atoms, 7×7×7 k-mesh, bands at 33 k-points, spin-polarised): 11 s on 4 vCPUs (Intel Xeon)"}, {"method": "rev-vdW-DF2, among collinear orders", "program": "VASP 6.6.1", "values": {"magnetic order": "antiferromagnetic"}}, {"method": "revPBE+D3, among collinear orders", "program": "our DFT code", "values": {"magnetic order": "antiferromagnetic"}, "vCPU_hours": 0.077, "longest_run": "Our DFT code, revPBE+D3 relaxation (10 atoms, 4×4×4 k-mesh, spin-polarised, 6 steps): 10 s on 4 vCPUs (Intel Xeon)"}, {"method": "rVV10, among collinear orders", "program": "VASP 6.6.1", "values": {"magnetic order": "antiferromagnetic"}}, {"method": "vdW-DF-cx, among collinear orders", "program": "VASP 6.6.1", "values": {"magnetic order": "antiferromagnetic"}}, {"method": "vdW-DF2, among collinear orders", "program": "VASP 6.6.1", "values": {"magnetic order": "antiferromagnetic"}}, {"method": "vdW-DF3-opt2, among collinear orders", "program": "VASP 6.6.1", "values": {"magnetic order": "antiferromagnetic"}}], "meta-GGAs": [{"method": "LAK, among collinear orders", "program": "VASP 6.6.1", "values": {"magnetic order": "antiferromagnetic"}}, {"method": "MS2, among collinear orders", "program": "VASP 6.6.1", "values": {"magnetic order": "antiferromagnetic"}}, {"method": "revTPSS, among collinear orders", "program": "VASP 6.6.1", "qualified_as": {"magnetic order": "undecided"}, "caution": "Some of these results are doubtful; see the notes after them.", "values": {"magnetic order": "antiferromagnetic"}, "notes_on_the_results": {"notes": ["Started afresh as the opposed orders were, parallel spins lie at −722 meV per Ni too, with another filling of the orbitals. So the differences from parallel spins in the list aren't couplings of the spins and aren't counted as such, and the order is in doubt."]}}, {"method": "r²SCAN+D3, among collinear orders", "program": "our DFT code", "values": {"magnetic order": "antiferromagnetic"}, "vCPU_hours": 0.078, "longest_run": "Our DFT code, r²SCAN+D3 single point with band energies (10 atoms, 7×7×7 k-mesh, bands at 33 k-points, spin-polarised): 8 s on 4 vCPUs (AMD EPYC)"}, {"method": "r²SCAN+D4, among collinear orders", "program": "our DFT code", "values": {"magnetic order": "antiferromagnetic"}, "vCPU_hours": 0.087, "longest_run": "Our DFT code, r²SCAN+D4 single point with band energies (10 atoms, 7×7×7 k-mesh, bands at 33 k-points, spin-polarised): 17 s on 4 vCPUs (Intel Xeon)"}, {"method": "r²SCAN+rVV10, among collinear orders", "program": "our DFT code", "values": {"magnetic order": "antiferromagnetic"}, "vCPU_hours": 0.089, "longest_run": "Our DFT code, r²SCAN+rVV10 single point (10 atoms, 64 k-points, spin-polarised, light settings): 9 s on 4 vCPUs (Intel Xeon)"}, {"method": "r²SCAN, among collinear orders", "program": "our DFT code", "values": {"magnetic order": "antiferromagnetic"}, "vCPU_hours": 0.081, "longest_run": "Our DFT code, r²SCAN single point with band energies (10 atoms, 7×7×7 k-mesh, bands at 33 k-points, spin-polarised): 14 s on 4 vCPUs (Intel Xeon)"}, {"method": "r²SCAN, among collinear orders", "program": "VASP 6.6.1", "values": {"magnetic order": "antiferromagnetic"}}], "functionals with a Hubbard U": [{"method": "PBE+U, among collinear orders", "program": "our DFT code", "values": {"magnetic order": "antiferromagnetic"}, "vCPU_hours": 0.072, "longest_run": "Our DFT code, PBE+U single point with band energies (10 atoms, 7×7×7 k-mesh, bands at 11 k-points, spin-polarised): 10 s on 4 vCPUs (Intel Xeon)"}, {"method": "r²SCAN+U, among collinear orders", "program": "our DFT code", "values": {"magnetic order": "antiferromagnetic"}, "vCPU_hours": 0.093, "longest_run": "Our DFT code, r²SCAN+U single point with band energies (10 atoms, 7×7×7 k-mesh, bands at 33 k-points, spin-polarised): 12 s on 4 vCPUs (Intel Xeon)"}], "hybrid functionals": [{"method": "B3LYP, among a few collinear orders from r²SCAN's search", "program": "our DFT code", "values": {"magnetic order": "antiferromagnetic"}, "vCPU_hours": 0.47, "longest_run": "Our DFT code, B3LYP single point with band energies (10 atoms, 4×4×4 k-mesh, bands at 1 k-point, spin-polarised): 19 s on 16 vCPUs (AMD EPYC)"}, {"method": "HSE06+D3, among a few collinear orders from r²SCAN's search", "program": "our DFT code", "values": {"magnetic order": "antiferromagnetic"}, "vCPU_hours": 0.49, "longest_run": "Our DFT code, HSE06+D3 relaxation (10 atoms, 3×3×3 k-mesh, spin-polarised, 4 steps): 22 s on 16 vCPUs (Intel Xeon)"}, {"method": "HSE06, among a few collinear orders from r²SCAN's search", "program": "our DFT code", "values": {"magnetic order": "antiferromagnetic"}, "vCPU_hours": 0.43, "longest_run": "Our DFT code, HSE06 single point (10 atoms, 3×3×3 k-mesh, spin-polarised): 15 s on 16 vCPUs (AMD EPYC)"}, {"method": "HSEsol, among a few collinear orders from r²SCAN's search", "program": "our DFT code", "values": {"magnetic order": "antiferromagnetic"}, "vCPU_hours": 0.7, "longest_run": "Our DFT code, HSEsol relaxation (10 atoms, 3×3×3 k-mesh, spin-polarised, 4 steps): 54 s on 16 vCPUs (Intel Xeon)"}, {"method": "PBE0, among a few collinear orders from r²SCAN's search", "program": "our DFT code", "values": {"magnetic order": "antiferromagnetic"}, "vCPU_hours": 0.45, "longest_run": "Our DFT code, PBE0 relaxation (10 atoms, 3×3×3 k-mesh, spin-polarised, 4 steps): 18 s on 16 vCPUs (Intel Xeon)"}, {"method": "r²SCAN0, among a few collinear orders from r²SCAN's search", "program": "our DFT code", "values": {"magnetic order": "antiferromagnetic"}, "vCPU_hours": 0.51, "longest_run": "Our DFT code, r²SCAN0 relaxation (10 atoms, 3×3×3 k-mesh, spin-polarised, 4 steps): 21 s on 16 vCPUs (Intel Xeon)"}, {"method": "r²SCANh, among a few collinear orders from r²SCAN's search", "program": "our DFT code", "values": {"magnetic order": "antiferromagnetic"}, "vCPU_hours": 0.46, "longest_run": "Our DFT code, r²SCANh single point (10 atoms, 3×3×3 k-mesh, spin-polarised): 16 s on 16 vCPUs (AMD EPYC)"}]}, "without_a_value": [{"methods": ["SCAN in VASP"], "why": "Our set-up doesn't run it."}, {"methods": ["OFR2 in VASP"], "why": "Our set-up doesn't run it."}]}